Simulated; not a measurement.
{"formula": "NaF", "space_group": "Fm-3m", "property": "optical phonons", "units": {"highest phonon at Γ without LO–TO splitting": "cm⁻¹"}, "notes": ["A measured frequency includes anharmonicity, which a harmonic one leaves out, and a mode that the measurement doesn't see can lie higher.", "The starting structure is a measured one from the Crystallography Open Database, with 2 atoms in the primitive cell.", "A method without structure_from relaxed the crystal itself. Its time sums all of its runs on this crystal, with any search of magnetic orders. A method with structure_from starts from that ground state, whose runs its time leaves out, and so does one with relaxed_again_from, which then relaxes the crystal by its own method. Runs on elements and free atoms, which many crystals share, are mostly left out too. Machines differ, so like runs' times can differ severalfold. K-points are counted before symmetry."], "measured": [{"quantity": "highest zone-centre phonon that isn't an LO mode", "value": 246, "conditions": "by far-infrared transmission, on a film", "source": "Fuller, thesis, 1965"}], "calculated": {"learned potentials": [{"method": "PET-MAD, harmonic, on a structure that the potential relaxed and DFT didn't", "program": "the learned potential PET-MAD", "relaxed_again_from": "r²SCAN", "calculation": "harmonic phonons in a learned potential", "values": {"highest phonon at Γ without LO–TO splitting": 270}, "minus_measured": {"highest phonon at Γ without LO–TO splitting": 24}, "vCPU_hours": 0.042, "longest_run": "phonopy, phonon spectrum and thermal properties from given force constants (2 atoms): 2 s on 4 vCPUs (AMD EPYC)"}, {"method": "PET-OMAD, harmonic, on a structure that the potential relaxed and DFT didn't", "program": "the learned potential PET-OMAD", "relaxed_again_from": "r²SCAN", "calculation": "harmonic phonons in a learned potential", "values": {"highest phonon at Γ without LO–TO splitting": 237}, "minus_measured": {"highest phonon at Γ without LO–TO splitting": -9}, "vCPU_hours": 0.02, "longest_run": "phonopy, phonon spectrum and thermal properties from given force constants (2 atoms): 2 s on 4 vCPUs (AMD EPYC)"}, {"method": "PET-OMat, harmonic, on a structure that the potential relaxed and DFT didn't", "program": "the learned potential PET-OMat", "relaxed_again_from": "r²SCAN", "calculation": "harmonic phonons in a learned potential", "values": {"highest phonon at Γ without LO–TO splitting": 228}, "minus_measured": {"highest phonon at Γ without LO–TO splitting": -18}, "vCPU_hours": 0.02, "longest_run": "phonopy, phonon spectrum and thermal properties from given force constants (2 atoms): 2 s on 4 vCPUs (AMD EPYC)"}], "the local density approximation": [{"method": "LDA", "program": "our DFT code", "structure_from": "LDA", "calculation": "lattice dynamics at Γ", "values": {"highest phonon at Γ without LO–TO splitting": 276}, "minus_measured": {"highest phonon at Γ without LO–TO splitting": 30}, "vCPU_hours": 0.0033, "longest_run": "Our DFT code, LDA DFPT Γ-point phonons with their ground state (2 atoms, 7×7×7 k-mesh): 3 s on 4 vCPUs (Intel Xeon)"}], "GGAs": [{"method": "AM05", "program": "VASP 6.6.1", "structure_from": "AM05", "calculation": "lattice dynamics at Γ", "values": {"highest phonon at Γ without LO–TO splitting": 225}, "minus_measured": {"highest phonon at Γ without LO–TO splitting": -21}}, {"method": "BLYP", "program": "our DFT code", "structure_from": "BLYP", "calculation": "lattice dynamics at Γ", "values": {"highest phonon at Γ without LO–TO splitting": 221}, "minus_measured": {"highest phonon at Γ without LO–TO splitting": -25}, "vCPU_hours": 0.0011, "longest_run": "Our DFT code, BLYP DFPT Γ-point phonons with their ground state (2 atoms, 7×7×7 k-mesh): 1 s on 4 vCPUs (Intel Xeon)"}, {"method": "PBE", "program": "our DFT code", "structure_from": "PBE", "calculation": "lattice dynamics at Γ", "values": {"highest phonon at Γ without LO–TO splitting": 224}, "minus_measured": {"highest phonon at Γ without LO–TO splitting": -22}, "vCPU_hours": 0.0011, "longest_run": "Our DFT code, PBE DFPT Γ-point phonons with their ground state (2 atoms, 7×7×7 k-mesh): 1 s on 4 vCPUs (Intel Xeon)"}, {"method": "PBEsol", "program": "our DFT code", "structure_from": "PBEsol", "calculation": "lattice dynamics at Γ", "values": {"highest phonon at Γ without LO–TO splitting": 240}, "minus_measured": {"highest phonon at Γ without LO–TO splitting": -6}, "vCPU_hours": 0.0033, "longest_run": "Our DFT code, PBEsol DFPT Γ-point phonons with their ground state (2 atoms, 7×7×7 k-mesh): 3 s on 4 vCPUs (Intel Xeon)"}, {"method": "revPBE", "program": "our DFT code", "structure_from": "revPBE", "calculation": "lattice dynamics at Γ", "values": {"highest phonon at Γ without LO–TO splitting": 199}, "minus_measured": {"highest phonon at Γ without LO–TO splitting": -47}, "vCPU_hours": 0.0011, "longest_run": "Our DFT code, revPBE DFPT Γ-point phonons with their ground state (2 atoms, 7×7×7 k-mesh): 1 s on 4 vCPUs (Intel Xeon)"}, {"method": "RPBE", "program": "our DFT code", "structure_from": "RPBE", "calculation": "lattice dynamics at Γ", "values": {"highest phonon at Γ without LO–TO splitting": 197}, "minus_measured": {"highest phonon at Γ without LO–TO splitting": -49}, "vCPU_hours": 0.0011, "longest_run": "Our DFT code, RPBE DFPT Γ-point phonons with their ground state (2 atoms, 7×7×7 k-mesh): 1 s on 4 vCPUs (Intel Xeon)"}], "GGAs with dispersion forces": [{"method": "BEEF-vdW", "program": "VASP 6.6.1", "structure_from": "BEEF-vdW", "calculation": "lattice dynamics at Γ", "values": {"highest phonon at Γ without LO–TO splitting": 224}, "minus_measured": {"highest phonon at Γ without LO–TO splitting": -22}}, {"method": "optB86b-vdW", "program": "VASP 6.6.1", "structure_from": "optB86b-vdW", "calculation": "lattice dynamics at Γ", "values": {"highest phonon at Γ without LO–TO splitting": 248}, "minus_measured": {"highest phonon at Γ without LO–TO splitting": 2}}, {"method": "optB88-vdW", "program": "VASP 6.6.1", "structure_from": "optB88-vdW", "calculation": "lattice dynamics at Γ", "values": {"highest phonon at Γ without LO–TO splitting": 254}, "minus_measured": {"highest phonon at Γ without LO–TO splitting": 8}}, {"method": "PBE+D3", "program": "our DFT code", "structure_from": "PBE+D3", "calculation": "lattice dynamics at Γ", "values": {"highest phonon at Γ without LO–TO splitting": 250}, "minus_measured": {"highest phonon at Γ without LO–TO splitting": 4}, "vCPU_hours": 0.0033, "longest_run": "Our DFT code, PBE+D3 DFPT Γ-point phonons with their ground state (2 atoms, 7×7×7 k-mesh): 3 s on 4 vCPUs (Intel Xeon)"}, {"method": "rev-vdW-DF2", "program": "VASP 6.6.1", "structure_from": "rev-vdW-DF2", "calculation": "lattice dynamics at Γ", "values": {"highest phonon at Γ without LO–TO splitting": 246}, "minus_measured": {"highest phonon at Γ without LO–TO splitting": 0}}, {"method": "revPBE+D3", "program": "our DFT code", "structure_from": "revPBE+D3", "calculation": "lattice dynamics at Γ", "values": {"highest phonon at Γ without LO–TO splitting": 247}, "minus_measured": {"highest phonon at Γ without LO–TO splitting": 1}, "vCPU_hours": 0.0044, "longest_run": "Our DFT code, revPBE+D3 DFPT Γ-point phonons with their ground state (2 atoms, 7×7×7 k-mesh): 4 s on 4 vCPUs (Intel Xeon)"}, {"method": "rVV10", "program": "VASP 6.6.1", "structure_from": "rVV10", "calculation": "lattice dynamics at Γ", "values": {"highest phonon at Γ without LO–TO splitting": 255}, "minus_measured": {"highest phonon at Γ without LO–TO splitting": 9}}, {"method": "vdW-DF-cx", "program": "VASP 6.6.1", "structure_from": "vdW-DF-cx", "calculation": "lattice dynamics at Γ", "values": {"highest phonon at Γ without LO–TO splitting": 238}, "minus_measured": {"highest phonon at Γ without LO–TO splitting": -8}}, {"method": "vdW-DF2", "program": "VASP 6.6.1", "structure_from": "vdW-DF2", "calculation": "lattice dynamics at Γ", "values": {"highest phonon at Γ without LO–TO splitting": 246}, "minus_measured": {"highest phonon at Γ without LO–TO splitting": 0}}, {"method": "vdW-DF3-opt2", "program": "VASP 6.6.1", "structure_from": "vdW-DF3-opt2", "calculation": "lattice dynamics at Γ", "values": {"highest phonon at Γ without LO–TO splitting": 252}, "minus_measured": {"highest phonon at Γ without LO–TO splitting": 6}}], "meta-GGAs": [{"method": "LAK", "program": "VASP 6.6.1", "structure_from": "LAK", "calculation": "lattice dynamics at Γ", "values": {"highest phonon at Γ without LO–TO splitting": 288}, "minus_measured": {"highest phonon at Γ without LO–TO splitting": 42}}, {"method": "MS2", "program": "VASP 6.6.1", "structure_from": "MS2", "calculation": "lattice dynamics at Γ", "values": {"highest phonon at Γ without LO–TO splitting": 250}, "minus_measured": {"highest phonon at Γ without LO–TO splitting": 4}}, {"method": "OFR2", "program": "VASP 6.6.1", "structure_from": "OFR2", "calculation": "lattice dynamics at Γ", "values": {"highest phonon at Γ without LO–TO splitting": 264}, "minus_measured": {"highest phonon at Γ without LO–TO splitting": 18}}, {"method": "revTPSS", "program": "VASP 6.6.1", "structure_from": "revTPSS", "calculation": "lattice dynamics at Γ", "values": {"highest phonon at Γ without LO–TO splitting": 232}, "minus_measured": {"highest phonon at Γ without LO–TO splitting": -14}}, {"method": "r²SCAN", "program": "our DFT code", "structure_from": "r²SCAN", "calculation": "lattice dynamics at Γ", "values": {"highest phonon at Γ without LO–TO splitting": 262}, "minus_measured": {"highest phonon at Γ without LO–TO splitting": 16}, "vCPU_hours": 0.0022, "longest_run": "Our DFT code, r²SCAN DFPT Γ-point phonons with their ground state (2 atoms, 7×7×7 k-mesh): 2 s on 4 vCPUs (Intel Xeon)"}, {"method": "r²SCAN+D3", "program": "our DFT code", "structure_from": "r²SCAN+D3", "calculation": "lattice dynamics at Γ", "values": {"highest phonon at Γ without LO–TO splitting": 275}, "minus_measured": {"highest phonon at Γ without LO–TO splitting": 29}, "vCPU_hours": 0.0022, "longest_run": "Our DFT code, r²SCAN+D3 DFPT Γ-point phonons with their ground state (2 atoms, 7×7×7 k-mesh): 2 s on 4 vCPUs (Intel Xeon)"}, {"method": "r²SCAN+D4", "program": "our DFT code", "structure_from": "r²SCAN+D4", "calculation": "lattice dynamics at Γ", "values": {"highest phonon at Γ without LO–TO splitting": 265}, "minus_measured": {"highest phonon at Γ without LO–TO splitting": 19}, "vCPU_hours": 0.0044, "longest_run": "Our DFT code, r²SCAN+D4 finite-difference Γ-point phonons with their ground state (2 atoms, 7×7×7 k-mesh): 4 s on 4 vCPUs (Intel Xeon)"}, {"method": "r²SCAN+rVV10", "program": "our DFT code", "structure_from": "r²SCAN+rVV10", "calculation": "lattice dynamics at Γ", "values": {"highest phonon at Γ without LO–TO splitting": 272}, "minus_measured": {"highest phonon at Γ without LO–TO splitting": 26}, "vCPU_hours": 0.014, "longest_run": "Our DFT code, r²SCAN+rVV10 finite-difference Γ-point phonons with their ground state (2 atoms, 7×7×7 k-mesh): 13 s on 4 vCPUs (Intel Xeon)"}, {"method": "r²SCAN-L", "program": "VASP 6.6.1", "structure_from": "r²SCAN-L", "calculation": "lattice dynamics at Γ", "values": {"highest phonon at Γ without LO–TO splitting": 262}, "minus_measured": {"highest phonon at Γ without LO–TO splitting": 16}}, {"method": "SCAN", "program": "VASP 6.6.1", "structure_from": "SCAN", "calculation": "lattice dynamics at Γ", "values": {"highest phonon at Γ without LO–TO splitting": 276}, "minus_measured": {"highest phonon at Γ without LO–TO splitting": 30}}], "hybrid functionals": [{"method": "B3LYP", "program": "our DFT code", "structure_from": "B3LYP", "calculation": "lattice dynamics at Γ", "values": {"highest phonon at Γ without LO–TO splitting": 238}, "minus_measured": {"highest phonon at Γ without LO–TO splitting": -8}, "vCPU_hours": 0.062, "longest_run": "Our DFT code, B3LYP DFPT Γ-point phonons with their ground state (2 atoms, 7×7×7 k-mesh): 14 s on 16 vCPUs (Intel Xeon)"}, {"method": "HSE06", "program": "our DFT code", "structure_from": "HSE06", "calculation": "lattice dynamics at Γ", "values": {"highest phonon at Γ without LO–TO splitting": 238}, "minus_measured": {"highest phonon at Γ without LO–TO splitting": -8}, "vCPU_hours": 0.04, "longest_run": "Our DFT code, HSE06 DFPT Γ-point phonons with their ground state (2 atoms, 7×7×7 k-mesh): 9 s on 16 vCPUs (Intel Xeon)"}, {"method": "HSE06+D3", "program": "our DFT code", "structure_from": "HSE06+D3", "calculation": "lattice dynamics at Γ", "values": {"highest phonon at Γ without LO–TO splitting": 274}, "minus_measured": {"highest phonon at Γ without LO–TO splitting": 28}, "vCPU_hours": 0.031, "longest_run": "Our DFT code, HSE06+D3 DFPT Γ-point phonons with their ground state (2 atoms, 7×7×7 k-mesh): 7 s on 16 vCPUs (Intel Xeon)"}, {"method": "HSEsol", "program": "our DFT code", "structure_from": "HSEsol", "calculation": "lattice dynamics at Γ", "values": {"highest phonon at Γ without LO–TO splitting": 251}, "minus_measured": {"highest phonon at Γ without LO–TO splitting": 5}, "vCPU_hours": 0.049, "longest_run": "Our DFT code, HSEsol DFPT Γ-point phonons with their ground state (2 atoms, 7×7×7 k-mesh): 11 s on 16 vCPUs (Intel Xeon)"}, {"method": "PBE0", "program": "our DFT code", "structure_from": "PBE0", "calculation": "lattice dynamics at Γ", "values": {"highest phonon at Γ without LO–TO splitting": 239}, "minus_measured": {"highest phonon at Γ without LO–TO splitting": -7}, "vCPU_hours": 0.044, "longest_run": "Our DFT code, PBE0 DFPT Γ-point phonons with their ground state (2 atoms, 7×7×7 k-mesh): 10 s on 16 vCPUs (Intel Xeon)"}, {"method": "r²SCAN0", "program": "our DFT code", "structure_from": "r²SCAN0", "calculation": "lattice dynamics at Γ", "values": {"highest phonon at Γ without LO–TO splitting": 267}, "minus_measured": {"highest phonon at Γ without LO–TO splitting": 21}, "vCPU_hours": 0.04, "longest_run": "Our DFT code, r²SCAN0 DFPT Γ-point phonons with their ground state (2 atoms, 7×7×7 k-mesh): 9 s on 16 vCPUs (Intel Xeon)"}, {"method": "r²SCANh", "program": "our DFT code", "structure_from": "r²SCANh", "calculation": "lattice dynamics at Γ", "values": {"highest phonon at Γ without LO–TO splitting": 264}, "minus_measured": {"highest phonon at Γ without LO–TO splitting": 18}, "vCPU_hours": 0.044, "longest_run": "Our DFT code, r²SCANh DFPT Γ-point phonons with their ground state (2 atoms, 7×7×7 k-mesh): 10 s on 16 vCPUs (Intel Xeon)"}]}}